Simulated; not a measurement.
{"formula": "PdSe", "space_group": "P4_2/mbc", "property": "cell", "units": {"volume": "Å³ per atom", "a": "Å", "c": "Å"}, "notes": ["The measured volume is a single paper's, mostly at room temperature, and other papers' can differ from it by 1 or 2%.", "A calculated cell leaves out zero-point and thermal expansion, unless its method names them.", "The starting structure is a measured one from the Crystallography Open Database, with 48 atoms in the primitive cell.", "A method without structure_from relaxed the crystal itself. Its time sums all of its runs on this crystal, with any search of magnetic orders. A method with structure_from starts from that ground state, whose runs its time leaves out, and so does one with relaxed_again_from, which then relaxes the crystal by its own method. Runs on elements and free atoms, which many crystals share, are mostly left out too. Machines differ, so like runs' times can differ severalfold. K-points are counted before symmetry."], "measured": [{"quantity": "volume", "value": 19.5, "conditions": "at 153 K", "source": "Zeitschrift für Kristallographie - New Crystal Structures 216, 485, 2001; COD 8101145"}, {"quantity": "a", "value": 11.565, "conditions": "at 153 K", "source": "Zeitschrift für Kristallographie - New Crystal Structures 216, 485, 2001; COD 8101145"}, {"quantity": "c", "value": 6.998, "conditions": "at 153 K", "source": "Zeitschrift für Kristallographie - New Crystal Structures 216, 485, 2001; COD 8101145"}], "calculated": {"the local density approximation": [{"method": "LDA", "program": "our DFT code", "values": {"volume": 19.02, "a": 11.474, "c": 6.934}, "minus_measured": {"volume": -0.48, "a": -0.091, "c": -0.064}, "volume_above_measured_percent": -2.5, "vCPU_hours": 1.6, "longest_run": "Our DFT code, LDA single point (48 atoms, 16 k-points, spin-polarised, light settings): 4.7 min on 4 vCPUs (Intel Xeon)"}], "GGAs": [{"method": "AM05", "program": "VASP 6.6.1", "values": {"volume": 19.56, "a": 11.574, "c": 7.007}, "minus_measured": {"volume": 0.06, "a": 0.009, "c": 0.009}, "volume_above_measured_percent": 0.3}, {"method": "BLYP", "program": "our DFT code", "values": {"volume": 21.95, "a": 12.033, "c": 7.276}, "minus_measured": {"volume": 2.45, "a": 0.468, "c": 0.278}, "volume_above_measured_percent": 12.5, "vCPU_hours": 1.9, "longest_run": "Our DFT code, BLYP single point (48 atoms, 12 k-points, spin-polarised, light settings): 5.6 min on 4 vCPUs (Intel Xeon)"}, {"method": "PBE", "program": "VASP 6.6.1", "values": {"volume": 20.54, "a": 11.77, "c": 7.118}, "minus_measured": {"volume": 1.04, "a": 0.205, "c": 0.12}, "volume_above_measured_percent": 5.3}, {"method": "PBE", "program": "our DFT code", "values": {"volume": 20.52, "a": 11.766, "c": 7.114}, "minus_measured": {"volume": 1.02, "a": 0.201, "c": 0.116}, "volume_above_measured_percent": 5.2, "vCPU_hours": 1.7, "longest_run": "Our DFT code, PBE single point (48 atoms, 16 k-points, spin-polarised, light settings): 6.2 min on 4 vCPUs (Intel Xeon)"}, {"method": "PBEsol", "program": "our DFT code", "values": {"volume": 19.52, "a": 11.57, "c": 7}, "minus_measured": {"volume": 0.02, "a": 0.005, "c": 0.002}, "volume_above_measured_percent": 0.1, "vCPU_hours": 1.7, "longest_run": "Our DFT code, PBEsol single point (48 atoms, 16 k-points, spin-polarised, light settings): 4.6 min on 4 vCPUs (Intel Xeon)"}, {"method": "PBEsol", "program": "VASP 6.6.1", "values": {"volume": 19.55, "a": 11.574, "c": 7.004}, "minus_measured": {"volume": 0.05, "a": 0.009, "c": 0.006}, "volume_above_measured_percent": 0.2}, {"method": "revPBE", "program": "our DFT code", "values": {"volume": 20.96, "a": 11.847, "c": 7.169}, "minus_measured": {"volume": 1.46, "a": 0.282, "c": 0.171}, "volume_above_measured_percent": 7.5, "vCPU_hours": 1.8, "longest_run": "Our DFT code, revPBE single point (48 atoms, 16 k-points, spin-polarised, light settings): 5.7 min on 4 vCPUs (Intel Xeon)"}, {"method": "RPBE", "program": "our DFT code", "values": {"volume": 21.15, "a": 11.88, "c": 7.191}, "minus_measured": {"volume": 1.65, "a": 0.315, "c": 0.193}, "volume_above_measured_percent": 8.4, "vCPU_hours": 1.8, "longest_run": "Our DFT code, RPBE single point (48 atoms, 16 k-points, spin-polarised, light settings): 6.1 min on 4 vCPUs (Intel Xeon)"}], "GGAs with dispersion forces": [{"method": "BEEF-vdW", "program": "VASP 6.6.1", "values": {"volume": 21.14, "a": 11.904, "c": 7.161}, "minus_measured": {"volume": 1.64, "a": 0.339, "c": 0.163}, "volume_above_measured_percent": 8.4}, {"method": "optB86b-vdW", "program": "VASP 6.6.1", "values": {"volume": 20.12, "a": 11.7, "c": 7.055}, "minus_measured": {"volume": 0.62, "a": 0.135, "c": 0.057}, "volume_above_measured_percent": 3.2}, {"method": "optB88-vdW", "program": "VASP 6.6.1", "values": {"volume": 20.58, "a": 11.789, "c": 7.108}, "minus_measured": {"volume": 1.08, "a": 0.224, "c": 0.11}, "volume_above_measured_percent": 5.5}, {"method": "PBE+D3", "program": "our DFT code", "values": {"volume": 19.75, "a": 11.636, "c": 7.003}, "minus_measured": {"volume": 0.25, "a": 0.071, "c": 0.005}, "volume_above_measured_percent": 1.3, "vCPU_hours": 1.5, "longest_run": "Our DFT code, PBE+D3 single point (48 atoms, 16 k-points, spin-polarised, light settings): 5.5 min on 4 vCPUs (Intel Xeon)"}, {"method": "rev-vdW-DF2", "program": "VASP 6.6.1", "values": {"volume": 20.17, "a": 11.709, "c": 7.062}, "minus_measured": {"volume": 0.67, "a": 0.144, "c": 0.064}, "volume_above_measured_percent": 3.4}, {"method": "revPBE+D3", "program": "our DFT code", "values": {"volume": 19.44, "a": 11.586, "c": 6.951}, "minus_measured": {"volume": -0.06, "a": 0.021, "c": -0.047}, "volume_above_measured_percent": -0.3, "vCPU_hours": 1.9, "longest_run": "Our DFT code, revPBE+D3 single point (48 atoms, 16 k-points, spin-polarised, light settings): 6.3 min on 4 vCPUs (Intel Xeon)"}, {"method": "rVV10", "program": "VASP 6.6.1", "values": {"volume": 21.15, "a": 11.9, "c": 7.168}, "minus_measured": {"volume": 1.65, "a": 0.335, "c": 0.17}, "volume_above_measured_percent": 8.5}, {"method": "vdW-DF-cx", "program": "VASP 6.6.1", "values": {"volume": 19.78, "a": 11.63, "c": 7.02}, "minus_measured": {"volume": 0.28, "a": 0.065, "c": 0.022}, "volume_above_measured_percent": 1.5}, {"method": "vdW-DF2", "program": "VASP 6.6.1", "values": {"volume": 22.82, "a": 12.207, "c": 7.351}, "minus_measured": {"volume": 3.32, "a": 0.642, "c": 0.353}, "volume_above_measured_percent": 17.0}, {"method": "vdW-DF3-opt2", "program": "VASP 6.6.1", "values": {"volume": 20.08, "a": 11.691, "c": 7.053}, "minus_measured": {"volume": 0.58, "a": 0.126, "c": 0.055}, "volume_above_measured_percent": 3.0}], "meta-GGAs": [{"method": "LAK", "program": "VASP 6.6.1", "values": {"volume": 21.44, "a": 11.949, "c": 7.207}, "minus_measured": {"volume": 1.94, "a": 0.384, "c": 0.209}, "volume_above_measured_percent": 9.9}, {"method": "MS2", "program": "VASP 6.6.1", "values": {"volume": 19.74, "a": 11.604, "c": 7.035}, "minus_measured": {"volume": 0.24, "a": 0.039, "c": 0.037}, "volume_above_measured_percent": 1.2}, {"method": "OFR2", "program": "VASP 6.6.1", "values": {"volume": 19.71, "a": 11.611, "c": 7.018}, "minus_measured": {"volume": 0.21, "a": 0.046, "c": 0.02}, "volume_above_measured_percent": 1.1}, {"method": "r²SCAN", "program": "our DFT code", "values": {"volume": 20.08, "a": 11.688, "c": 7.057}, "minus_measured": {"volume": 0.58, "a": 0.123, "c": 0.059}, "volume_above_measured_percent": 3.0, "vCPU_hours": 0.83, "H100_GPU_hours": 0.00095, "longest_run": "Our DFT code, r²SCAN single point with band energies (48 atoms, 24 k-points, bands at 25 k-points): 2.3 min on 4 vCPUs (Intel Xeon 6975P-C)"}, {"method": "r²SCAN", "program": "VASP 6.6.1", "values": {"volume": 20.09, "a": 11.688, "c": 7.058}, "minus_measured": {"volume": 0.59, "a": 0.123, "c": 0.06}, "volume_above_measured_percent": 3.0}, {"method": "r²SCAN+D3", "program": "our DFT code", "values": {"volume": 19.75, "a": 11.628, "c": 7.01}, "minus_measured": {"volume": 0.25, "a": 0.063, "c": 0.012}, "volume_above_measured_percent": 1.3, "vCPU_hours": 0.95, "longest_run": "Our DFT code, r²SCAN+D3 single point (48 atoms, 64 k-points): 37 s on 16 vCPUs (AMD EPYC)"}, {"method": "r²SCAN+D4", "program": "our DFT code", "values": {"volume": 19.88, "a": 11.656, "c": 7.024}, "minus_measured": {"volume": 0.38, "a": 0.091, "c": 0.026}, "volume_above_measured_percent": 1.9, "vCPU_hours": 1.2, "longest_run": "Our DFT code, r²SCAN+D4 single point with band energies (48 atoms, 24 k-points, bands at 25 k-points): 53 s on 16 vCPUs (AMD EPYC)"}, {"method": "r²SCAN+rVV10", "program": "our DFT code", "values": {"volume": 19.81, "a": 11.64, "c": 7.018}, "minus_measured": {"volume": 0.31, "a": 0.075, "c": 0.02}, "volume_above_measured_percent": 1.6, "vCPU_hours": 1.7, "longest_run": "Our DFT code, r²SCAN+rVV10 single point (48 atoms, 64 k-points): 76 s on 16 vCPUs (AMD EPYC)"}, {"method": "r²SCAN-L", "program": "VASP 6.6.1", "values": {"volume": 20.5, "a": 11.767, "c": 7.105}, "minus_measured": {"volume": 1.0, "a": 0.202, "c": 0.107}, "volume_above_measured_percent": 5.1}, {"method": "SCAN", "program": "VASP 6.6.1", "values": {"volume": 19.82, "a": 11.634, "c": 7.028}, "minus_measured": {"volume": 0.32, "a": 0.069, "c": 0.03}, "volume_above_measured_percent": 1.6}], "hybrid functionals": [{"method": "B3LYP", "program": "our DFT code", "values": {"volume": 21.14, "a": 11.867, "c": 7.205}, "minus_measured": {"volume": 1.64, "a": 0.302, "c": 0.207}, "volume_above_measured_percent": 8.4, "vCPU_hours": 9.9, "longest_run": "Our DFT code, B3LYP single point (48 atoms, 2 k-points, spin-polarised): 9.0 min on 32 vCPUs (Intel Xeon)"}, {"method": "HSE06", "program": "our DFT code", "values": {"volume": 19.92, "a": 11.63, "c": 7.069}, "minus_measured": {"volume": 0.42, "a": 0.065, "c": 0.071}, "volume_above_measured_percent": 2.2, "vCPU_hours": 9.7, "longest_run": "Our DFT code, HSE06 single point (48 atoms, 2 k-points, spin-polarised): 5.4 min on 32 vCPUs (AMD EPYC)"}, {"method": "HSE06+D3", "program": "our DFT code", "values": {"volume": 19.07, "a": 11.482, "c": 6.944}, "minus_measured": {"volume": -0.43, "a": -0.083, "c": -0.054}, "volume_above_measured_percent": -2.2, "vCPU_hours": 9.5, "longest_run": "Our DFT code, HSE06+D3 single point (48 atoms, 2 k-points, spin-polarised): 5.5 min on 32 vCPUs (AMD EPYC)"}, {"method": "HSEsol", "program": "our DFT code", "values": {"volume": 19.3, "a": 11.516, "c": 6.987}, "minus_measured": {"volume": -0.2, "a": -0.049, "c": -0.011}, "volume_above_measured_percent": -1.0, "vCPU_hours": 22, "longest_run": "Our DFT code, HSEsol relaxation (48 atoms, 2 k-points, 5 steps): 11 min on 16 vCPUs (AMD EPYC)"}, {"method": "PBE0", "program": "our DFT code", "values": {"volume": 19.92, "a": 11.63, "c": 7.069}, "minus_measured": {"volume": 0.42, "a": 0.065, "c": 0.071}, "volume_above_measured_percent": 2.1, "vCPU_hours": 9.2, "longest_run": "Our DFT code, PBE0 single point (48 atoms, 2 k-points, spin-polarised): 6.8 min on 32 vCPUs (AMD EPYC)"}, {"method": "r²SCAN0", "program": "our DFT code", "values": {"volume": 19.72, "a": 11.599, "c": 7.034}, "minus_measured": {"volume": 0.22, "a": 0.034, "c": 0.036}, "volume_above_measured_percent": 1.1, "vCPU_hours": 10, "longest_run": "Our DFT code, r²SCAN0 single point (48 atoms, 2 k-points): 11 min on 16 vCPUs (Intel Xeon)"}, {"method": "r²SCANh", "program": "our DFT code", "values": {"volume": 19.92, "a": 11.648, "c": 7.047}, "minus_measured": {"volume": 0.42, "a": 0.083, "c": 0.049}, "volume_above_measured_percent": 2.2, "vCPU_hours": 9.8, "longest_run": "Our DFT code, r²SCAN relaxation (48 atoms, 64 k-points, 4 steps): 15 min on 4 vCPUs (AMD EPYC 7R43)"}]}, "without_a_value": [{"methods": ["HSE06 in VASP"], "why": "It gave no result. The cell is over our size limit for HSE06 in VASP, which counts its volume, electrons and k-points."}, {"methods": ["r²SCAN in ABINIT"], "why": "It gave no result. Our own script stopped ABINIT's run of band energies, because its log had been silent for 30 minutes. But ABINIT logs only the first k-point of such a run, so it was probably still working. That is listed as an error, though the stop was ours."}, {"methods": ["revTPSS in VASP"], "why": "It gave no result. It was stopped before it finished."}]}